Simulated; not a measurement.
{"formula": "Ag8SiS6", "space_group": "Pna2_1", "property": "cell", "units": {"volume": "Å³ per atom", "a": "Å", "b": "Å", "c": "Å"}, "notes": ["The measured volume is a single paper's, mostly at room temperature, and other papers' can differ from it by 1 or 2%.", "A calculated cell leaves out zero-point and thermal expansion, unless its method names them.", "The starting structure is a measured one from the Crystallography Open Database, with 60 atoms in the primitive cell.", "A method without structure_from relaxed the crystal itself. Its time sums all of its runs on this crystal, with any search of magnetic orders. A method with structure_from starts from that ground state, whose runs its time leaves out, and so does one with relaxed_again_from, which then relaxes the crystal by its own method. Runs on elements and free atoms, which many crystals share, are mostly left out too. Machines differ, so like runs' times can differ severalfold. K-points are counted before symmetry."], "caution": "Some of these results are doubtful; see the notes after them.", "measured": [{"quantity": "volume", "value": 19.59, "conditions": "at an unlisted temperature", "source": "Zeitschrift für Naturforschung B 32, 373, 1977; COD 7209375"}, {"quantity": "a", "value": 15.024, "conditions": "at an unlisted temperature", "source": "Zeitschrift für Naturforschung B 32, 373, 1977; COD 7209375"}, {"quantity": "b", "value": 7.428, "conditions": "at an unlisted temperature", "source": "Zeitschrift für Naturforschung B 32, 373, 1977; COD 7209375"}, {"quantity": "c", "value": 10.533, "conditions": "at an unlisted temperature", "source": "Zeitschrift für Naturforschung B 32, 373, 1977; COD 7209375"}], "calculated": {"the local density approximation": [{"method": "LDA", "program": "our DFT code", "caution": "Some of these results are doubtful; see the notes after them.", "values": {"volume": 18.14, "a": 14.62, "b": 7.229, "c": 10.299}, "minus_measured": {"volume": -1.45, "a": -0.404, "b": -0.199, "c": -0.234}, "volume_above_measured_percent": -7.4, "vCPU_hours": 3.4, "longest_run": "Our DFT code, LDA relaxation (60 atoms, 16 k-points, 9 steps): 2.4 min on 16 vCPUs (AMD EPYC)"}], "GGAs": [{"method": "AM05", "program": "VASP 6.6.1", "caution": "Some of these results are doubtful; see the notes after them.", "values": {"volume": 19.19, "a": 14.836, "b": 7.44, "c": 10.43}, "minus_measured": {"volume": -0.4, "a": -0.188, "b": 0.012, "c": -0.103}, "volume_above_measured_percent": -2.1}, {"method": "BLYP", "program": "our DFT code", "caution": "Some of these results are doubtful; see the notes after them.", "values": {"volume": 22.67}, "minus_measured": {"volume": 3.08}, "volume_above_measured_percent": 15.7, "vCPU_hours": 2.8, "longest_run": "Our DFT code, BLYP single point with band energies (60 atoms, 16 k-points, bands at 42 k-points): 2.2 min on 16 vCPUs (Intel Xeon)"}, {"method": "PBE", "program": "VASP 6.6.1", "caution": "Some of these results are doubtful; see the notes after them.", "values": {"volume": 20.55, "a": 15.179, "b": 7.596, "c": 10.692}, "minus_measured": {"volume": 0.96, "a": 0.155, "b": 0.168, "c": 0.159}, "volume_above_measured_percent": 4.9}, {"method": "PBE", "program": "our DFT code", "caution": "Some of these results are doubtful; see the notes after them.", "values": {"volume": 20.54, "a": 15.17, "b": 7.589, "c": 10.703}, "minus_measured": {"volume": 0.95, "a": 0.146, "b": 0.161, "c": 0.17}, "volume_above_measured_percent": 4.8, "vCPU_hours": 2.3, "longest_run": "Our DFT code, PBE relaxation (60 atoms, 12 k-points, 9 steps): 1.9 min on 16 vCPUs (AMD EPYC)"}, {"method": "PBEsol", "program": "our DFT code", "caution": "Some of these results are doubtful; see the notes after them.", "values": {"volume": 18.86, "a": 14.821, "b": 7.332, "c": 10.414}, "minus_measured": {"volume": -0.73, "a": -0.203, "b": -0.096, "c": -0.119}, "volume_above_measured_percent": -3.7, "vCPU_hours": 2.8, "longest_run": "Our DFT code, PBEsol single point with band energies (60 atoms, 24 k-points, bands at 64 k-points): 2.7 min on 16 vCPUs (AMD EPYC)"}, {"method": "PBEsol", "program": "VASP 6.6.1", "caution": "Some of these results are doubtful; see the notes after them.", "values": {"volume": 18.88, "a": 14.826, "b": 7.333, "c": 10.417}, "minus_measured": {"volume": -0.71, "a": -0.198, "b": -0.095, "c": -0.116}, "volume_above_measured_percent": -3.6}, {"method": "revPBE", "program": "our DFT code", "caution": "Some of these results are doubtful; see the notes after them.", "values": {"volume": 21.55, "a": 15.34, "b": 7.736, "c": 10.898}, "minus_measured": {"volume": 1.96, "a": 0.316, "b": 0.308, "c": 0.365}, "volume_above_measured_percent": 10.0, "vCPU_hours": 2.8, "longest_run": "Our DFT code, revPBE single point with band energies (60 atoms, 16 k-points, bands at 42 k-points): 1.7 min on 16 vCPUs (AMD EPYC)"}, {"method": "RPBE", "program": "our DFT code", "caution": "Some of these results are doubtful; see the notes after them.", "values": {"volume": 21.97, "a": 15.417, "b": 7.794, "c": 10.97}, "minus_measured": {"volume": 2.38, "a": 0.393, "b": 0.366, "c": 0.437}, "volume_above_measured_percent": 12.1, "vCPU_hours": 3.2, "longest_run": "Our DFT code, RPBE relaxation (60 atoms, 16 k-points, 8 steps): 2.9 min on 16 vCPUs (AMD EPYC)"}], "GGAs with dispersion forces": [{"method": "BEEF-vdW", "program": "VASP 6.6.1", "caution": "Some of these results are doubtful; see the notes after them.", "values": {"volume": 21.24, "a": 15.39, "b": 7.668, "c": 10.796}, "minus_measured": {"volume": 1.65, "a": 0.366, "b": 0.24, "c": 0.263}, "volume_above_measured_percent": 8.4}, {"method": "optB86b-vdW", "program": "VASP 6.6.1", "caution": "Some of these results are doubtful; see the notes after them.", "values": {"volume": 19.49, "a": 15.01, "b": 7.407, "c": 10.516}, "minus_measured": {"volume": -0.1, "a": -0.014, "b": -0.021, "c": -0.017}, "volume_above_measured_percent": -0.5}, {"method": "optB88-vdW", "program": "VASP 6.6.1", "caution": "Some of these results are doubtful; see the notes after them.", "values": {"volume": 20.1, "a": 15.18, "b": 7.488, "c": 10.609}, "minus_measured": {"volume": 0.51, "a": 0.156, "b": 0.06, "c": 0.076}, "volume_above_measured_percent": 2.6}, {"method": "PBE+D3", "program": "our DFT code", "caution": "Some of these results are doubtful; see the notes after them.", "values": {"volume": 19.07, "a": 14.919, "b": 7.327, "c": 10.467}, "minus_measured": {"volume": -0.52, "a": -0.105, "b": -0.101, "c": -0.066}, "volume_above_measured_percent": -2.7, "vCPU_hours": 2.6, "longest_run": "Our DFT code, PBE+D3 single point with band energies (60 atoms, 24 k-points, bands at 58 k-points): 2.2 min on 16 vCPUs (AMD EPYC)"}, {"method": "rev-vdW-DF2", "program": "VASP 6.6.1", "caution": "Some of these results are doubtful; see the notes after them.", "values": {"volume": 19.62, "a": 15.044, "b": 7.428, "c": 10.534}, "minus_measured": {"volume": 0.03, "a": 0.02, "b": 0.0, "c": 0.001}, "volume_above_measured_percent": 0.1}, {"method": "revPBE+D3", "program": "our DFT code", "caution": "Some of these results are doubtful; see the notes after them.", "values": {"volume": 18.6, "a": 14.816, "b": 7.228, "c": 10.421}, "minus_measured": {"volume": -0.99, "a": -0.208, "b": -0.2, "c": -0.112}, "volume_above_measured_percent": -5.1, "vCPU_hours": 2.5, "longest_run": "Our DFT code, revPBE+D3 single point with band energies (60 atoms, 24 k-points, bands at 58 k-points): 2.3 min on 16 vCPUs (AMD EPYC)"}, {"method": "rVV10", "program": "VASP 6.6.1", "caution": "Some of these results are doubtful; see the notes after them.", "values": {"volume": 20.51, "a": 15.301, "b": 7.529, "c": 10.683}, "minus_measured": {"volume": 0.92, "a": 0.277, "b": 0.101, "c": 0.15}, "volume_above_measured_percent": 4.7}, {"method": "vdW-DF-cx", "program": "VASP 6.6.1", "caution": "Some of these results are doubtful; see the notes after them.", "values": {"volume": 19.02, "a": 14.892, "b": 7.348, "c": 10.431}, "minus_measured": {"volume": -0.57, "a": -0.132, "b": -0.08, "c": -0.102}, "volume_above_measured_percent": -2.9}, {"method": "vdW-DF2", "program": "VASP 6.6.1", "caution": "Some of these results are doubtful; see the notes after them.", "values": {"volume": 23.04, "a": 15.795, "b": 7.885, "c": 11.102}, "minus_measured": {"volume": 3.45, "a": 0.771, "b": 0.457, "c": 0.569}, "volume_above_measured_percent": 17.6}, {"method": "vdW-DF3-opt2", "program": "VASP 6.6.1", "caution": "Some of these results are doubtful; see the notes after them.", "values": {"volume": 19.46, "a": 15.015, "b": 7.401, "c": 10.509}, "minus_measured": {"volume": -0.13, "a": -0.009, "b": -0.027, "c": -0.024}, "volume_above_measured_percent": -0.7}], "meta-GGAs": [{"method": "LAK", "program": "VASP 6.6.1", "values": {"volume": 21.6, "a": 15.454, "b": 7.701, "c": 10.89}, "minus_measured": {"volume": 2.01, "a": 0.43, "b": 0.273, "c": 0.357}, "volume_above_measured_percent": 10.3}, {"method": "MS2", "program": "VASP 6.6.1", "caution": "Some of these results are doubtful; see the notes after them.", "values": {"volume": 19.38, "a": 14.923, "b": 7.451, "c": 10.459}, "minus_measured": {"volume": -0.21, "a": -0.101, "b": 0.023, "c": -0.074}, "volume_above_measured_percent": -1.1}, {"method": "OFR2", "program": "VASP 6.6.1", "caution": "Some of these results are doubtful; see the notes after them.", "values": {"volume": 19.24, "a": 14.941, "b": 7.38, "c": 10.469}, "minus_measured": {"volume": -0.35, "a": -0.083, "b": -0.048, "c": -0.064}, "volume_above_measured_percent": -1.8}, {"method": "revTPSS", "program": "VASP 6.6.1", "caution": "Some of these results are doubtful; see the notes after them.", "values": {"volume": 19.03, "a": 15.016, "b": 7.333, "c": 10.369}, "minus_measured": {"volume": -0.56, "a": -0.008, "b": -0.095, "c": -0.164}, "volume_above_measured_percent": -2.9}, {"method": "r²SCAN", "program": "our DFT code", "caution": "Some of these results are doubtful; see the notes after them.", "values": {"volume": 19.83, "a": 15.084, "b": 7.463, "c": 10.571}, "minus_measured": {"volume": 0.24, "a": 0.06, "b": 0.035, "c": 0.038}, "volume_above_measured_percent": 1.2, "vCPU_hours": 2.3, "longest_run": "Our DFT code, r²SCAN single point with band energies (60 atoms, 12 k-points, bands at 11 k-points): 3.4 min on 16 vCPUs (Intel Xeon)"}, {"method": "r²SCAN", "program": "VASP 6.6.1", "caution": "Some of these results are doubtful; see the notes after them.", "values": {"volume": 19.81, "a": 15.077, "b": 7.451, "c": 10.579}, "minus_measured": {"volume": 0.22, "a": 0.053, "b": 0.023, "c": 0.046}, "volume_above_measured_percent": 1.1}, {"method": "r²SCAN", "program": "ABINIT 10.8.3", "caution": "Some of these results are doubtful; see the notes after them.", "values": {"volume": 19.83, "a": 15.082, "b": 7.466, "c": 10.564}, "minus_measured": {"volume": 0.24, "a": 0.058, "b": 0.038, "c": 0.031}, "volume_above_measured_percent": 1.2}, {"method": "r²SCAN+D3", "program": "our DFT code", "values": {"volume": 19.25, "a": 14.971, "b": 7.371, "c": 10.47}, "minus_measured": {"volume": -0.34, "a": -0.053, "b": -0.057, "c": -0.063}, "volume_above_measured_percent": -1.7, "vCPU_hours": 1.7, "longest_run": "Our DFT code, r²SCAN+D3 single point with band energies (60 atoms, 12 k-points, bands at 28 k-points): 83 s on 16 vCPUs (Intel Xeon)"}, {"method": "r²SCAN+D4", "program": "our DFT code", "caution": "Some of these results are doubtful; see the notes after them.", "values": {"volume": 19.41, "a": 15, "b": 7.398, "c": 10.493}, "minus_measured": {"volume": -0.18, "a": -0.024, "b": -0.03, "c": -0.04}, "volume_above_measured_percent": -0.9, "vCPU_hours": 1.8, "longest_run": "Our DFT code, r²SCAN+D4 single point with band energies (60 atoms, 12 k-points, bands at 28 k-points): 77 s on 16 vCPUs (AMD EPYC)"}, {"method": "r²SCAN+rVV10", "program": "our DFT code", "caution": "Some of these results are doubtful; see the notes after them.", "values": {"volume": 19.33, "a": 14.986, "b": 7.384, "c": 10.478}, "minus_measured": {"volume": -0.26, "a": -0.038, "b": -0.044, "c": -0.055}, "volume_above_measured_percent": -1.4, "vCPU_hours": 1.9, "longest_run": "Our DFT code, r²SCAN+rVV10 single point (60 atoms, 12 k-points, spin-polarised): 83 s on 16 vCPUs (AMD EPYC)"}, {"method": "r²SCAN-L", "program": "VASP 6.6.1", "caution": "Some of these results are doubtful; see the notes after them.", "values": {"volume": 20.09, "a": 15.163, "b": 7.485, "c": 10.623}, "minus_measured": {"volume": 0.5, "a": 0.139, "b": 0.057, "c": 0.09}, "volume_above_measured_percent": 2.6}, {"method": "SCAN", "program": "VASP 6.6.1", "caution": "Some of these results are doubtful; see the notes after them.", "values": {"volume": 19.66, "a": 15.035, "b": 7.458, "c": 10.522}, "minus_measured": {"volume": 0.07, "a": 0.011, "b": 0.03, "c": -0.011}, "volume_above_measured_percent": 0.4}], "hybrid functionals": [{"method": "B3LYP", "program": "our DFT code", "caution": "Some of these results are doubtful; see the notes after them.", "values": {"volume": 22.1, "a": 15.468, "b": 7.827, "c": 10.952}, "minus_measured": {"volume": 2.51, "a": 0.444, "b": 0.399, "c": 0.419}, "volume_above_measured_percent": 12.8, "vCPU_hours": 5.4, "longest_run": "Our DFT code, B3LYP relaxation (60 atoms, 4 k-points, 9 steps): 5.0 min on 32 vCPUs (AMD EPYC)"}, {"method": "HSE06", "program": "our DFT code", "values": {"volume": 20.3, "a": 15.154, "b": 7.542, "c": 10.655}, "minus_measured": {"volume": 0.71, "a": 0.13, "b": 0.114, "c": 0.122}, "volume_above_measured_percent": 3.6, "vCPU_hours": 4.7, "longest_run": "Our DFT code, HSE06 relaxation (60 atoms, 4 k-points, 6 steps): 3.3 min on 32 vCPUs (Intel Xeon)"}, {"method": "HSE06+D3", "program": "our DFT code", "values": {"volume": 18.82, "a": 14.867, "b": 7.315, "c": 10.384}, "minus_measured": {"volume": -0.77, "a": -0.157, "b": -0.113, "c": -0.149}, "volume_above_measured_percent": -3.9, "vCPU_hours": 4.7, "longest_run": "Our DFT code, HSE06+D3 relaxation (60 atoms, 4 k-points, 6 steps): 3.9 min on 32 vCPUs (AMD EPYC)"}, {"method": "HSEsol", "program": "our DFT code", "values": {"volume": 19.19, "a": 14.915, "b": 7.385, "c": 10.455}, "minus_measured": {"volume": -0.4, "a": -0.109, "b": -0.043, "c": -0.078}, "volume_above_measured_percent": -2.0, "vCPU_hours": 23, "longest_run": "Our DFT code, HSEsol relaxation (60 atoms, 4 k-points, 9 steps): 36 min on 32 vCPUs (AMD EPYC)"}, {"method": "PBE0", "program": "our DFT code", "values": {"volume": 20.25, "a": 15.148, "b": 7.535, "c": 10.645}, "minus_measured": {"volume": 0.66, "a": 0.124, "b": 0.107, "c": 0.112}, "volume_above_measured_percent": 3.4, "vCPU_hours": 4.1, "longest_run": "Our DFT code, PBE0 relaxation (60 atoms, 4 k-points, 6 steps): 2.9 min on 32 vCPUs (AMD EPYC)"}, {"method": "r²SCAN0", "program": "our DFT code", "values": {"volume": 19.96, "a": 15.108, "b": 7.483, "c": 10.592}, "minus_measured": {"volume": 0.37, "a": 0.084, "b": 0.055, "c": 0.059}, "volume_above_measured_percent": 1.9, "vCPU_hours": 4.9, "longest_run": "Our DFT code, r²SCAN0 relaxation (60 atoms, 4 k-points, 7 steps): 4.6 min on 32 vCPUs (Intel Xeon)"}, {"method": "r²SCANh", "program": "our DFT code", "values": {"volume": 19.88, "a": 15.09, "b": 7.47, "c": 10.581}, "minus_measured": {"volume": 0.29, "a": 0.066, "b": 0.042, "c": 0.048}, "volume_above_measured_percent": 1.5, "vCPU_hours": 4.4, "longest_run": "Our DFT code, r²SCANh relaxation (60 atoms, 4 k-points, 6 steps): 3.8 min on 32 vCPUs (Intel Xeon)"}]}, "without_a_value": [{"methods": ["HSE06 in VASP"], "why": "It gave no result. The cell is over our size limit for HSE06 in VASP, which counts its volume, electrons and k-points."}], "notes_on_the_results": {"notes_on_several_methods": [{"methods": ["LDA", "AM05", "BLYP", "PBE", "PBEsol", "revPBE", "RPBE", "BEEF-vdW", "optB86b-vdW", "optB88-vdW", "PBE+D3", "rev-vdW-DF2", "revPBE+D3", "rVV10", "vdW-DF-cx", "vdW-DF2", "vdW-DF3-opt2", "MS2", "OFR2", "revTPSS", "r²SCAN", "r²SCAN+D4", "r²SCAN+rVV10", "r²SCAN-L", "SCAN", "B3LYP"], "note": "Its relaxation moved far from the starting structure, so its bonding may differ from the real crystal's."}]}}